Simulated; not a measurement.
{"formula": "La", "space_group": "P6_3/mmc", "property": "sound and Debye temperature", "units": {"longitudinal speed of sound": "km/s", "transverse speed of sound": "km/s", "Debye temperature": "K"}, "notes": ["The starting structure is a measured one from the Crystallography Open Database, with 4 atoms in the primitive cell.", "A method without structure_from relaxed the crystal itself. Its time sums all of its runs on this crystal, with any search of magnetic orders. A method with structure_from starts from that ground state, whose runs its time leaves out, and so does one with relaxed_again_from, which then relaxes the crystal by its own method. Runs on elements and free atoms, which many crystals share, are mostly left out too. Machines differ, so like runs' times can differ severalfold. K-points are counted before symmetry."], "notes_on_several_methods": [{"methods": ["B3LYP, from the polycrystal's moduli", "PBE0, from the polycrystal's moduli", "r²SCAN0, from the polycrystal's moduli", "r²SCANh, from the polycrystal's moduli"], "note": "With unscreened exchange a metal's shear constants may be further off."}], "caution": "Some of these results are doubtful; see the notes after them.", "measured": [{"quantity": "longitudinal speed of sound", "value": 2.69, "source": "quoted by Marsh, LASL Shock Hugoniot Data, 1980"}, {"quantity": "transverse speed of sound", "value": 1.51, "source": "quoted by Marsh, LASL Shock Hugoniot Data, 1980"}, {"quantity": "Debye temperature", "value": 150, "conditions": "in the low-temperature limit", "source": "quoted by KnowledgeDoor's Elements Handbook"}], "calculated": {"hybrid functionals": [{"method": "B3LYP, from the polycrystal's moduli", "program": "dft", "structure_from": "B3LYP", "calculation": "small strains in a hybrid", "notes": ["The DFT code strained the relaxed crystal in B3LYP. Its stresses are corrected for a coarse k-mesh by runs of r²SCAN."], "caution": "Some of these results are doubtful; see the notes after them.", "values": {"Debye temperature": 151}, "minus_measured": {"Debye temperature": 1}, "vCPU_hours": 5.3, "longest_run": "B3LYP relaxation in a fixed cell for the elastic constants (4 atoms, 192 k-points, 3 steps): 4.7 min on 16 vCPUs (Intel Xeon)", "notes_on_the_results": {"notes": ["With 243 k-points on the coarse mesh in place of 192, the bulk and shear moduli are 26.9 and 13.8 GPa, and single strains' stiffnesses move by up to 5%."]}}, {"method": "HSE06+D3, from the polycrystal's moduli", "program": "dft", "structure_from": "HSE06+D3", "calculation": "small strains in HSE06", "notes": ["The DFT code strained the relaxed crystal in HSE06+D3. Its stresses are corrected for a coarse k-mesh by runs of r²SCAN+rVV10."], "values": {"Debye temperature": 162}, "minus_measured": {"Debye temperature": 12}, "vCPU_hours": 5.6, "longest_run": "HSE06+D3 relaxation in a fixed cell for the elastic constants (4 atoms, 243 k-points, 3 steps): 5.4 min on 16 vCPUs (Intel Xeon)", "notes_on_the_results": {"notes": ["With 400 k-points on the coarse mesh in place of 243, the bulk and shear moduli are 25.9 and 17.7 GPa, and single strains' stiffnesses move by up to 5%."]}}, {"method": "HSE06, from the polycrystal's moduli", "program": "dft", "structure_from": "HSE06", "calculation": "small strains in HSE06", "notes": ["The DFT code strained the relaxed crystal in HSE06. Its stresses are corrected for a coarse k-mesh by runs of r²SCAN."], "values": {"Debye temperature": 152}, "minus_measured": {"Debye temperature": 2}, "vCPU_hours": 5.8, "longest_run": "HSE06 relaxation in a fixed cell for the elastic constants (4 atoms, 192 k-points, 3 steps): 7.1 min on 16 vCPUs (AMD EPYC)", "notes_on_the_results": {"notes": ["With 243 k-points on the coarse mesh in place of 192, the bulk and shear moduli are 25.2 and 14.3 GPa, and single strains' stiffnesses move by up to 4%."]}}, {"method": "HSEsol, from the polycrystal's moduli", "program": "dft", "structure_from": "HSEsol", "calculation": "small strains in a hybrid", "notes": ["The DFT code strained the relaxed crystal in HSEsol. Its stresses are corrected for a coarse k-mesh by runs of r²SCAN."], "caution": "Some of these results are doubtful; see the notes after them.", "values": {"Debye temperature": 154}, "minus_measured": {"Debye temperature": 4}, "vCPU_hours": 6.0, "longest_run": "HSEsol single point for the elastic constants (4 atoms, 400 k-points): 4.9 min on 16 vCPUs (AMD EPYC)", "notes_on_the_results": {"notes": ["With 400 k-points on the coarse mesh in place of 243, the bulk and shear moduli are 26.0 and 15.2 GPa, and single strains' stiffnesses move by up to 2%."]}}, {"method": "PBE0, from the polycrystal's moduli", "program": "dft", "structure_from": "PBE0", "calculation": "small strains in a hybrid", "notes": ["The DFT code strained the relaxed crystal in PBE0. Its stresses are corrected for a coarse k-mesh by runs of r²SCAN."], "caution": "Some of these results are doubtful; see the notes after them.", "values": {"Debye temperature": 155}, "minus_measured": {"Debye temperature": 5}, "vCPU_hours": 4.6, "longest_run": "PBE0 relaxation in a fixed cell for the elastic constants (4 atoms, 192 k-points, 3 steps): 3.8 min on 16 vCPUs (Intel Xeon)", "notes_on_the_results": {"notes": ["With 243 k-points on the coarse mesh in place of 192, the bulk and shear moduli are 26.3 and 15.1 GPa, and single strains' stiffnesses move by up to 6%."]}}, {"method": "r²SCAN0, from the polycrystal's moduli", "program": "dft", "structure_from": "r²SCAN0", "calculation": "small strains in a hybrid", "notes": ["The DFT code strained the relaxed crystal in r²SCAN0. Its stresses are corrected for a coarse k-mesh by runs of r²SCAN."], "caution": "Some of these results are doubtful; see the notes after them.", "values": {"Debye temperature": 140}, "minus_measured": {"Debye temperature": -10}, "vCPU_hours": 5.2, "longest_run": "r²SCAN0 relaxation in a fixed cell for the elastic constants (4 atoms, 192 k-points, 3 steps): 4.0 min on 16 vCPUs (AMD EPYC)", "notes_on_the_results": {"notes": ["With 243 k-points on the coarse mesh in place of 192, the bulk and shear moduli are 25.5 and 12.6 GPa, and single strains' stiffnesses move by up to 8%."]}}, {"method": "r²SCANh, from the polycrystal's moduli", "program": "dft", "structure_from": "r²SCANh", "calculation": "small strains in a hybrid", "notes": ["The DFT code strained the relaxed crystal in r²SCANh. Its stresses are corrected for a coarse k-mesh by runs of r²SCAN."], "caution": "Some of these results are doubtful; see the notes after them.", "values": {"Debye temperature": 141}, "minus_measured": {"Debye temperature": -9}, "vCPU_hours": 4.5, "longest_run": "r²SCANh relaxation in a fixed cell for the elastic constants (4 atoms, 192 k-points, 3 steps): 2.6 min on 16 vCPUs (AMD EPYC)", "notes_on_the_results": {"notes": ["With 243 k-points on the coarse mesh in place of 192, the bulk and shear moduli are 23.7 and 11.7 GPa, and single strains' stiffnesses move by up to 10%."]}}]}, "notes_on_the_results": {"notes_on_several_methods": [{"methods": ["B3LYP, from the polycrystal's moduli", "HSEsol, from the polycrystal's moduli", "PBE0, from the polycrystal's moduli", "r²SCAN0, from the polycrystal's moduli", "r²SCANh, from the polycrystal's moduli"], "note": "r²SCAN has next to no gap there, so that correction is rough."}]}}